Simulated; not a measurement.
{"formula": "PbCrO4", "space_group": "P2_1/c", "property": "cell", "units": {"volume": "Å³ per atom", "a": "Å", "b": "Å", "c": "Å", "β": "degrees"}, "notes": ["The measured volume is a single paper's, mostly at room temperature, and other papers' can differ from it by 1 or 2%.", "A calculated cell leaves out zero-point and thermal expansion, unless its method names them.", "The starting structure is a measured one from the Crystallography Open Database, with 24 atoms in the primitive cell.", "The ground states with a U are in PBE+U (U = 2.8 eV on Cr).", "The measured cell has been carried to the calculated one's setting, which needn't be its paper's.", "A method without structure_from relaxed the crystal itself. Its time sums all of its runs on this crystal, with any search of magnetic orders. A method with structure_from starts from that ground state, whose runs its time leaves out, and so does one with relaxed_again_from, which then relaxes the crystal by its own method. Runs on elements and free atoms, which many crystals share, are mostly left out too. Machines differ, so like runs' times can differ severalfold. K-points are counted before symmetry."], "caution": "Some of these results are doubtful; see the notes after them.", "measured": [{"quantity": "volume", "value": 14.66, "conditions": "at an unlisted temperature", "source": "Effenberger and Pertlik, Zeitschrift für Kristallographie, 1986; COD 9015975"}, {"quantity": "a", "value": 6.799, "conditions": "at an unlisted temperature", "source": "Effenberger and Pertlik, Zeitschrift für Kristallographie, 1986; COD 9015975"}, {"quantity": "b", "value": 7.438, "conditions": "at an unlisted temperature", "source": "Effenberger and Pertlik, Zeitschrift für Kristallographie, 1986; COD 9015975"}, {"quantity": "c", "value": 8.727, "conditions": "at an unlisted temperature", "source": "Effenberger and Pertlik, Zeitschrift für Kristallographie, 1986; COD 9015975"}, {"quantity": "β", "value": 127.11, "conditions": "at an unlisted temperature", "source": "Effenberger and Pertlik, Zeitschrift für Kristallographie, 1986; COD 9015975"}], "calculated": {"the local density approximation": [{"method": "LDA", "program": "our DFT code", "values": {"volume": 13.74, "a": 6.659, "b": 7.284, "c": 8.539, "β": 127.24}, "minus_measured": {"volume": -0.92, "a": -0.14, "b": -0.154, "c": -0.188, "β": 0.13}, "volume_above_measured_percent": -6.3, "vCPU_hours": 0.46, "longest_run": "Our DFT code, LDA single point (24 atoms, 36 k-points, spin-polarised): 71 s on 4 vCPUs (Intel Xeon)"}], "GGAs": [{"method": "AM05", "program": "VASP 6.6.1", "values": {"volume": 14.99, "a": 6.81, "b": 7.521, "c": 8.738, "β": 126.53}, "minus_measured": {"volume": 0.33, "a": 0.011, "b": 0.083, "c": 0.011, "β": -0.58}, "volume_above_measured_percent": 2.2}, {"method": "BLYP", "program": "our DFT code", "values": {"volume": 16.92, "a": 7.099, "b": 8.14, "c": 8.81, "β": 127.11}, "minus_measured": {"volume": 2.26, "a": 0.3, "b": 0.702, "c": 0.083, "β": 0.0}, "volume_above_measured_percent": 15.3, "vCPU_hours": 1.2, "longest_run": "Our DFT code, BLYP single point (24 atoms, 36 k-points, spin-polarised): 76 s on 4 vCPUs (Intel Xeon)"}, {"method": "PBE", "program": "VASP 6.6.1", "values": {"volume": 15.61, "a": 6.912, "b": 7.632, "c": 8.84, "β": 126.56}, "minus_measured": {"volume": 0.95, "a": 0.113, "b": 0.194, "c": 0.113, "β": -0.55}, "volume_above_measured_percent": 6.4}, {"method": "PBE", "program": "our DFT code", "values": {"volume": 15.61, "a": 6.914, "b": 7.64, "c": 8.833, "β": 126.58}, "minus_measured": {"volume": 0.95, "a": 0.115, "b": 0.202, "c": 0.106, "β": -0.53}, "volume_above_measured_percent": 6.5, "vCPU_hours": 0.64, "longest_run": "Our DFT code, PBE single point (24 atoms, 36 k-points, spin-polarised): 79 s on 4 vCPUs (Intel Xeon)"}, {"method": "PBEsol", "program": "our DFT code", "values": {"volume": 14.49, "a": 6.752, "b": 7.417, "c": 8.676, "β": 126.86}, "minus_measured": {"volume": -0.17, "a": -0.047, "b": -0.021, "c": -0.051, "β": -0.25}, "volume_above_measured_percent": -1.2, "vCPU_hours": 0.36, "longest_run": "Our DFT code, PBEsol single point (24 atoms, 36 k-points, spin-polarised): 72 s on 4 vCPUs (Intel Xeon)"}, {"method": "PBEsol", "program": "VASP 6.6.1", "values": {"volume": 14.5, "a": 6.752, "b": 7.418, "c": 8.68, "β": 126.84}, "minus_measured": {"volume": -0.16, "a": -0.047, "b": -0.02, "c": -0.047, "β": -0.27}, "volume_above_measured_percent": -1.2}, {"method": "revPBE", "program": "our DFT code", "caution": "Some of these results are doubtful; see the notes after them.", "values": {"volume": 17.21, "a": 7.065, "b": 8.29, "c": 8.802, "β": 126.76}, "minus_measured": {"volume": 2.55, "a": 0.266, "b": 0.852, "c": 0.075, "β": -0.35}, "volume_above_measured_percent": 17.4, "vCPU_hours": 1.1, "longest_run": "Our DFT code, revPBE single point (24 atoms, 36 k-points, spin-polarised): 77 s on 4 vCPUs (Intel Xeon)", "notes_on_the_results": {"notes": ["Its relaxation moved far from the starting structure, so its bonding may differ from the real crystal's."]}}, {"method": "RPBE", "program": "our DFT code", "caution": "Some of these results are doubtful; see the notes after them.", "values": {"volume": 17.55, "a": 7.093, "b": 8.353, "c": 8.846, "β": 126.51}, "minus_measured": {"volume": 2.89, "a": 0.294, "b": 0.915, "c": 0.119, "β": -0.6}, "volume_above_measured_percent": 19.7, "vCPU_hours": 1.5, "longest_run": "Our DFT code, RPBE single point (24 atoms, 36 k-points, spin-polarised): 76 s on 4 vCPUs (Intel Xeon)", "notes_on_the_results": {"notes": ["Its relaxation moved far from the starting structure, so its bonding may differ from the real crystal's."]}}, {"method": "PBEsol, at 300 K with vibrations, on the crystal relaxed again in that", "program": "Our DFT code; the learned potential PET-OMAD; the learned potential PET-MAD; the learned potential PET-OMat", "relaxed_again_from": "r²SCAN", "calculation": "quasi-harmonic phonons", "notes": ["Learned potentials only chose its wavevectors and screened its stability."], "values": {"volume": 14.77}, "details": {"volume": "and 14.49 without them"}, "minus_measured": {"volume": 0.11}, "vCPU_hours": 5.8, "longest_run": "Our DFT code, PBEsol single point (48 atoms, 40 k-points): 63 s on 16 vCPUs (Intel Xeon)"}], "GGAs with dispersion forces": [{"method": "BEEF-vdW", "program": "VASP 6.6.1", "values": {"volume": 16.05, "a": 6.998, "b": 7.715, "c": 8.901, "β": 126.72}, "minus_measured": {"volume": 1.39, "a": 0.199, "b": 0.277, "c": 0.174, "β": -0.39}, "volume_above_measured_percent": 9.4}, {"method": "optB86b-vdW", "program": "VASP 6.6.1", "values": {"volume": 14.68, "a": 6.806, "b": 7.445, "c": 8.739, "β": 127.29}, "minus_measured": {"volume": 0.02, "a": 0.007, "b": 0.007, "c": 0.012, "β": 0.18}, "volume_above_measured_percent": 0.1}, {"method": "optB88-vdW", "program": "VASP 6.6.1", "values": {"volume": 14.84, "a": 6.844, "b": 7.468, "c": 8.765, "β": 127.34}, "minus_measured": {"volume": 0.18, "a": 0.045, "b": 0.03, "c": 0.038, "β": 0.23}, "volume_above_measured_percent": 1.2}, {"method": "PBE+D3", "program": "our DFT code", "caution": "Some of these results are doubtful; see the notes after them.", "values": {"volume": 14.86, "a": 6.834, "b": 7.478, "c": 8.764, "β": 127.21}, "minus_measured": {"volume": 0.2, "a": 0.035, "b": 0.04, "c": 0.037, "β": 0.1}, "volume_above_measured_percent": 1.3, "vCPU_hours": 0.36, "longest_run": "Our DFT code, PBE+D3 single point (24 atoms, 36 k-points, spin-polarised): 80 s on 4 vCPUs (Intel Xeon)"}, {"method": "rev-vdW-DF2", "program": "VASP 6.6.1", "values": {"volume": 14.79, "a": 6.825, "b": 7.463, "c": 8.751, "β": 127.22}, "minus_measured": {"volume": 0.13, "a": 0.026, "b": 0.025, "c": 0.024, "β": 0.11}, "volume_above_measured_percent": 0.9}, {"method": "revPBE+D3", "program": "our DFT code", "caution": "Some of these results are doubtful; see the notes after them.", "values": {"volume": 15.02, "a": 6.877, "b": 7.508, "c": 8.831, "β": 127.74}, "minus_measured": {"volume": 0.36, "a": 0.078, "b": 0.07, "c": 0.104, "β": 0.63}, "volume_above_measured_percent": 2.5, "vCPU_hours": 0.58, "longest_run": "Our DFT code, revPBE+D3 single point (24 atoms, 36 k-points, spin-polarised): 82 s on 4 vCPUs (Intel Xeon)"}, {"method": "rVV10", "program": "VASP 6.6.1", "values": {"volume": 14.99, "a": 6.876, "b": 7.489, "c": 8.791, "β": 127.37}, "minus_measured": {"volume": 0.33, "a": 0.077, "b": 0.051, "c": 0.064, "β": 0.26}, "volume_above_measured_percent": 2.2}, {"method": "vdW-DF-cx", "program": "VASP 6.6.1", "values": {"volume": 14.52, "a": 6.772, "b": 7.42, "c": 8.71, "β": 127.21}, "minus_measured": {"volume": -0.14, "a": -0.027, "b": -0.018, "c": -0.017, "β": 0.1}, "volume_above_measured_percent": -1.0}, {"method": "vdW-DF2", "program": "VASP 6.6.1", "values": {"volume": 16.05, "a": 7.054, "b": 7.657, "c": 8.956, "β": 127.24}, "minus_measured": {"volume": 1.39, "a": 0.255, "b": 0.219, "c": 0.229, "β": 0.13}, "volume_above_measured_percent": 9.4}, {"method": "vdW-DF3-opt2", "program": "VASP 6.6.1", "values": {"volume": 14.66, "a": 6.808, "b": 7.441, "c": 8.729, "β": 127.28}, "minus_measured": {"volume": 0.0, "a": 0.009, "b": 0.003, "c": 0.002, "β": 0.17}, "volume_above_measured_percent": 0.0}], "meta-GGAs": [{"method": "LAK", "program": "VASP 6.6.1", "values": {"volume": 15.17, "a": 6.919, "b": 7.499, "c": 8.881, "β": 127.79}, "minus_measured": {"volume": 0.51, "a": 0.12, "b": 0.061, "c": 0.154, "β": 0.68}, "volume_above_measured_percent": 3.5}, {"method": "MS2", "program": "VASP 6.6.1", "values": {"volume": 14.6, "a": 6.765, "b": 7.434, "c": 8.704, "β": 126.84}, "minus_measured": {"volume": -0.06, "a": -0.034, "b": -0.004, "c": -0.023, "β": -0.27}, "volume_above_measured_percent": -0.5}, {"method": "revTPSS", "program": "VASP 6.6.1", "values": {"volume": 14.76, "a": 6.775, "b": 7.451, "c": 8.757, "β": 126.74}, "minus_measured": {"volume": 0.1, "a": -0.024, "b": 0.013, "c": 0.03, "β": -0.37}, "volume_above_measured_percent": 0.6}, {"method": "r²SCAN", "program": "our DFT code", "values": {"volume": 14.69, "a": 6.805, "b": 7.437, "c": 8.741, "β": 127.18}, "minus_measured": {"volume": 0.03, "a": 0.006, "b": -0.001, "c": 0.014, "β": 0.07}, "volume_above_measured_percent": 0.1, "vCPU_hours": 0.85, "H100_GPU_hours": 0.0026, "longest_run": "Our DFT code, r²SCAN relaxation (24 atoms, 36 k-points, 14 steps): 6.2 min on 4 vCPUs (Intel Xeon Platinum 8488C)"}, {"method": "r²SCAN", "program": "VASP 6.6.1", "values": {"volume": 14.7, "a": 6.807, "b": 7.439, "c": 8.744, "β": 127.17}, "minus_measured": {"volume": 0.04, "a": 0.008, "b": 0.001, "c": 0.017, "β": 0.06}, "volume_above_measured_percent": 0.2}, {"method": "r²SCAN", "program": "ABINIT 10.8.3", "values": {"volume": 14.67, "a": 6.799, "b": 7.435, "c": 8.736, "β": 127.11}, "minus_measured": {"volume": 0.01, "a": 0.0, "b": -0.003, "c": 0.009, "β": 0.0}, "volume_above_measured_percent": 0.1}, {"method": "r²SCAN+D3", "program": "our DFT code", "caution": "Some of these results are doubtful; see the notes after them.", "values": {"volume": 14.42, "a": 6.773, "b": 7.392, "c": 8.701, "β": 127.41}, "minus_measured": {"volume": -0.24, "a": -0.026, "b": -0.046, "c": -0.026, "β": 0.3}, "volume_above_measured_percent": -1.7, "vCPU_hours": 0.79, "longest_run": "Our DFT code, r²SCAN+D3 relaxation (24 atoms, 36 k-points, 14 steps): 57 s on 16 vCPUs (AMD EPYC)"}, {"method": "r²SCAN+D4", "program": "our DFT code", "values": {"volume": 14.67, "a": 6.847, "b": 7.413, "c": 8.76, "β": 127.67}, "minus_measured": {"volume": 0.01, "a": 0.048, "b": -0.025, "c": 0.033, "β": 0.56}, "volume_above_measured_percent": 0.0, "vCPU_hours": 1.4, "longest_run": "Our DFT code, r²SCAN+D4 relaxation (24 atoms, 36 k-points, 18 steps): 2.8 min on 16 vCPUs (Intel Xeon)"}, {"method": "r²SCAN+rVV10", "program": "our DFT code", "values": {"volume": 14.31, "a": 6.76, "b": 7.371, "c": 8.688, "β": 127.53}, "minus_measured": {"volume": -0.35, "a": -0.039, "b": -0.067, "c": -0.039, "β": 0.42}, "volume_above_measured_percent": -2.4, "vCPU_hours": 1.2, "longest_run": "Our DFT code, r²SCAN+rVV10 relaxation (24 atoms, 36 k-points, 13 steps): 1.8 min on 16 vCPUs (AMD EPYC)"}, {"method": "SCAN", "program": "VASP 6.6.1", "values": {"volume": 14.57, "a": 6.793, "b": 7.415, "c": 8.737, "β": 127.37}, "minus_measured": {"volume": -0.09, "a": -0.006, "b": -0.023, "c": 0.01, "β": 0.26}, "volume_above_measured_percent": -0.6}, {"method": "r²SCAN, at 300 K with vibrations", "program": "Our DFT code; the learned potential PET-OMAD; the learned potential PET-MAD; the learned potential PET-OMat", "structure_from": "r²SCAN", "calculation": "quasi-harmonic phonons", "notes": ["Learned potentials only chose its wavevectors and screened its stability."], "values": {"volume": 14.96}, "details": {"volume": "and 14.69 without them"}, "minus_measured": {"volume": 0.3}, "vCPU_hours": 15, "longest_run": "Our DFT code, r²SCAN single point (48 atoms, 36 k-points): 2.7 min on 16 vCPUs (Intel Xeon)"}], "functionals with a Hubbard U": [{"method": "PBE+U", "program": "our DFT code", "values": {"volume": 15.63, "a": 6.919, "b": 7.649, "c": 8.829, "β": 126.62}, "minus_measured": {"volume": 0.97, "a": 0.12, "b": 0.211, "c": 0.102, "β": -0.49}, "volume_above_measured_percent": 6.5, "vCPU_hours": 0.87, "longest_run": "Our DFT code, PBE+U relaxation (24 atoms, 36 k-points, 18 steps): 97 s on 16 vCPUs (Intel Xeon)"}], "hybrid functionals": [{"method": "B3LYP", "program": "our DFT code", "values": {"volume": 15.93, "a": 6.986, "b": 7.717, "c": 8.837, "β": 126.62}, "minus_measured": {"volume": 1.27, "a": 0.187, "b": 0.279, "c": 0.11, "β": -0.49}, "volume_above_measured_percent": 8.6, "vCPU_hours": 2.3, "longest_run": "Our DFT code, B3LYP single point (24 atoms, 20 k-points, spin-polarised): 3.2 min on 16 vCPUs (AMD EPYC)"}, {"method": "HSE06", "program": "our DFT code", "values": {"volume": 15.2, "a": 6.844, "b": 7.512, "c": 8.826, "β": 126.51}, "minus_measured": {"volume": 0.54, "a": 0.045, "b": 0.074, "c": 0.099, "β": -0.6}, "volume_above_measured_percent": 3.6, "vCPU_hours": 8.9, "H100_GPU_hours": 0.0015, "longest_run": "Our DFT code, HSE06 relaxation (24 atoms, 20 k-points, 11 steps): 13 min on 16 vCPUs (AMD EPYC)"}, {"method": "HSE06+D3", "program": "our DFT code", "caution": "Some of these results are doubtful; see the notes after them.", "values": {"volume": 14.36, "a": 6.756, "b": 7.385, "c": 8.688, "β": 127.34}, "minus_measured": {"volume": -0.3, "a": -0.043, "b": -0.053, "c": -0.039, "β": 0.23}, "volume_above_measured_percent": -2.1, "vCPU_hours": 11, "longest_run": "Our DFT code, HSE06+D3 relaxation (24 atoms, 20 k-points, 8 steps): 20 min on 16 vCPUs (Intel Xeon)"}, {"method": "HSEsol", "program": "our DFT code", "values": {"volume": 14.37, "a": 6.735, "b": 7.384, "c": 8.674, "β": 126.91}, "minus_measured": {"volume": -0.29, "a": -0.064, "b": -0.054, "c": -0.053, "β": -0.2}, "volume_above_measured_percent": -2.0, "vCPU_hours": 8.7, "longest_run": "Our DFT code, HSEsol relaxation (24 atoms, 20 k-points, 9 steps): 12 min on 16 vCPUs (AMD EPYC)"}, {"method": "PBE0", "program": "our DFT code", "values": {"volume": 15.14, "a": 6.838, "b": 7.502, "c": 8.823, "β": 126.57}, "minus_measured": {"volume": 0.48, "a": 0.039, "b": 0.064, "c": 0.096, "β": -0.54}, "volume_above_measured_percent": 3.3, "vCPU_hours": 2.9, "longest_run": "Our DFT code, PBE0 single point (24 atoms, 20 k-points, spin-polarised): 4.1 min on 16 vCPUs (AMD EPYC)"}, {"method": "r²SCAN0", "program": "our DFT code", "values": {"volume": 14.59, "a": 6.787, "b": 7.406, "c": 8.748, "β": 127.22}, "minus_measured": {"volume": -0.07, "a": -0.012, "b": -0.032, "c": 0.021, "β": 0.11}, "volume_above_measured_percent": -0.5, "vCPU_hours": 2.6, "longest_run": "Our DFT code, r²SCAN0 single point (24 atoms, 20 k-points, spin-polarised): 4.3 min on 16 vCPUs (AMD EPYC)"}, {"method": "r²SCANh", "program": "our DFT code", "values": {"volume": 14.64, "a": 6.796, "b": 7.424, "c": 8.741, "β": 127.18}, "minus_measured": {"volume": -0.02, "a": -0.003, "b": -0.014, "c": 0.014, "β": 0.07}, "volume_above_measured_percent": -0.2, "vCPU_hours": 2.1, "longest_run": "Our DFT code, r²SCANh single point (24 atoms, 20 k-points, spin-polarised): 2.9 min on 16 vCPUs (AMD EPYC)"}]}, "without_a_value": [{"methods": ["r²SCAN-L in VASP"], "why": "Our set-up doesn't run it."}, {"methods": ["OFR2 in VASP"], "why": "Our set-up doesn't run it."}, {"methods": ["AFQMC on the volume, on r²SCAN in our DFT code"], "why": "Our set-up doesn't run it: Its cell has over 168 electrons to be walked, which is too many for the memory that a run is given here."}], "notes_on_the_results": {"notes_on_several_methods": [{"methods": ["PBE+D3", "revPBE+D3", "r²SCAN+D3", "HSE06+D3"], "note": "D3's coefficients change steeply with this crystal's size, which may have given it a false cell, energy, modulus or magnetic order."}]}}